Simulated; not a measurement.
{"formula": "SiC", "space_group": "F-43m", "property": "sound and Debye temperature", "units": {"Debye temperature": "K"}, "notes": ["The starting structure is a measured one from the Crystallography Open Database, with 2 atoms in the primitive cell.", "A method without structure_from relaxed the crystal itself. Its time sums all of its runs on this crystal, with any search of magnetic orders. A method with structure_from starts from that ground state, whose runs its time leaves out, and so does one with relaxed_again_from, which then relaxes the crystal by its own method. Runs on elements and free atoms, which many crystals share, are mostly left out too. Machines differ, so like runs' times can differ severalfold. K-points are counted before symmetry."], "measured": [{"quantity": "Debye temperature", "value": 1110, "conditions": "roughly, from the cryogenic heat capacity", "source": "assessed by Pässler, Physica Status Solidi (b), 2009"}], "calculated": {"the local density approximation": [{"method": "LDA, from the elastic constants", "program": "our DFT code", "structure_from": "LDA", "calculation": "Christoffel's equation for sound", "values": {"Debye temperature": 1150}, "minus_measured": {"Debye temperature": 40}, "vCPU_hours": 0.016, "longest_run": "Our DFT code, LDA relaxation in a fixed cell for the elastic constants (2 atoms, 10×10×10 k-mesh, 3 steps): 7 s on 4 vCPUs (Intel Xeon)"}], "GGAs": [{"method": "AM05, from the elastic constants", "program": "VASP 6.6.1", "structure_from": "AM05", "calculation": "Christoffel's equation for sound", "values": {"Debye temperature": 1135}, "minus_measured": {"Debye temperature": 25}}, {"method": "BLYP, from the elastic constants", "program": "our DFT code", "structure_from": "BLYP", "calculation": "Christoffel's equation for sound", "values": {"Debye temperature": 1147}, "minus_measured": {"Debye temperature": 37}, "vCPU_hours": 0.0067, "longest_run": "Our DFT code, BLYP relaxation in a fixed cell for the elastic constants (2 atoms, 9×9×9 k-mesh, 3 steps): 3 s on 4 vCPUs (Intel Xeon)"}, {"method": "PBE, from the elastic constants", "program": "our DFT code", "structure_from": "PBE", "calculation": "Christoffel's equation for sound", "values": {"Debye temperature": 1135}, "minus_measured": {"Debye temperature": 25}, "vCPU_hours": 0.0067, "longest_run": "Our DFT code, PBE relaxation in a fixed cell for the elastic constants (2 atoms, 10×10×10 k-mesh, 3 steps): 3 s on 4 vCPUs (AMD EPYC)"}, {"method": "PBEsol, from the elastic constants", "program": "our DFT code", "structure_from": "PBEsol", "calculation": "Christoffel's equation for sound", "values": {"Debye temperature": 1134}, "minus_measured": {"Debye temperature": 24}, "vCPU_hours": 0.0067, "longest_run": "Our DFT code, PBEsol relaxation in a fixed cell for the elastic constants (2 atoms, 10×10×10 k-mesh, 3 steps): 3 s on 4 vCPUs (Intel Xeon)"}, {"method": "revPBE, from the elastic constants", "program": "our DFT code", "structure_from": "revPBE", "calculation": "Christoffel's equation for sound", "values": {"Debye temperature": 1129}, "minus_measured": {"Debye temperature": 19}, "vCPU_hours": 0.01, "longest_run": "Our DFT code, revPBE relaxation in a fixed cell for the elastic constants (2 atoms, 10×10×10 k-mesh, 3 steps): 6 s on 4 vCPUs (Intel Xeon)"}, {"method": "RPBE, from the elastic constants", "program": "our DFT code", "structure_from": "RPBE", "calculation": "Christoffel's equation for sound", "values": {"Debye temperature": 1128}, "minus_measured": {"Debye temperature": 18}, "vCPU_hours": 0.0044, "longest_run": "Our DFT code, RPBE relaxation in a fixed cell for the elastic constants (2 atoms, 9×9×9 k-mesh, 3 steps): 2 s on 4 vCPUs (Intel Xeon)"}], "GGAs with dispersion forces": [{"method": "BEEF-vdW, from the elastic constants", "program": "VASP 6.6.1", "structure_from": "BEEF-vdW", "calculation": "Christoffel's equation for sound", "values": {"Debye temperature": 1148}, "minus_measured": {"Debye temperature": 38}}, {"method": "optB86b-vdW, from the elastic constants", "program": "VASP 6.6.1", "structure_from": "optB86b-vdW", "calculation": "Christoffel's equation for sound", "values": {"Debye temperature": 1138}, "minus_measured": {"Debye temperature": 28}}, {"method": "optB88-vdW, from the elastic constants", "program": "VASP 6.6.1", "structure_from": "optB88-vdW", "calculation": "Christoffel's equation for sound", "values": {"Debye temperature": 1146}, "minus_measured": {"Debye temperature": 36}}, {"method": "PBE+D3, from the elastic constants", "program": "our DFT code", "structure_from": "PBE+D3", "calculation": "Christoffel's equation for sound", "values": {"Debye temperature": 1144}, "minus_measured": {"Debye temperature": 34}, "vCPU_hours": 0.0044, "longest_run": "Our DFT code, PBE+D3 relaxation in a fixed cell for the elastic constants (2 atoms, 10×10×10 k-mesh, 3 steps): 2 s on 4 vCPUs (AMD EPYC)"}, {"method": "rev-vdW-DF2, from the elastic constants", "program": "VASP 6.6.1", "structure_from": "rev-vdW-DF2", "calculation": "Christoffel's equation for sound", "values": {"Debye temperature": 1139}, "minus_measured": {"Debye temperature": 29}}, {"method": "revPBE+D3, from the elastic constants", "program": "our DFT code", "structure_from": "revPBE+D3", "calculation": "Christoffel's equation for sound", "values": {"Debye temperature": 1147}, "minus_measured": {"Debye temperature": 37}, "vCPU_hours": 0.0056, "longest_run": "Our DFT code, revPBE+D3 relaxation in a fixed cell for the elastic constants (2 atoms, 10×10×10 k-mesh, 3 steps): 3 s on 4 vCPUs (Intel Xeon)"}, {"method": "rVV10, from the elastic constants", "program": "VASP 6.6.1", "structure_from": "rVV10", "calculation": "Christoffel's equation for sound", "values": {"Debye temperature": 1145}, "minus_measured": {"Debye temperature": 35}}, {"method": "vdW-DF-cx, from the elastic constants", "program": "VASP 6.6.1", "structure_from": "vdW-DF-cx", "calculation": "Christoffel's equation for sound", "values": {"Debye temperature": 1134}, "minus_measured": {"Debye temperature": 24}}, {"method": "vdW-DF2, from the elastic constants", "program": "VASP 6.6.1", "structure_from": "vdW-DF2", "calculation": "Christoffel's equation for sound", "values": {"Debye temperature": 1149}, "minus_measured": {"Debye temperature": 39}}, {"method": "vdW-DF3-opt2, from the elastic constants", "program": "VASP 6.6.1", "structure_from": "vdW-DF3-opt2", "calculation": "Christoffel's equation for sound", "values": {"Debye temperature": 1140}, "minus_measured": {"Debye temperature": 30}}], "meta-GGAs": [{"method": "LAK, from the elastic constants", "program": "VASP 6.6.1", "structure_from": "LAK", "calculation": "Christoffel's equation for sound", "values": {"Debye temperature": 1205}, "minus_measured": {"Debye temperature": 95}}, {"method": "MS2, from the elastic constants", "program": "VASP 6.6.1", "structure_from": "MS2", "calculation": "Christoffel's equation for sound", "values": {"Debye temperature": 1173}, "minus_measured": {"Debye temperature": 63}}, {"method": "OFR2, from the elastic constants", "program": "VASP 6.6.1", "structure_from": "OFR2", "calculation": "Christoffel's equation for sound", "values": {"Debye temperature": 1142}, "minus_measured": {"Debye temperature": 32}}, {"method": "revTPSS, from the elastic constants", "program": "VASP 6.6.1", "structure_from": "revTPSS", "calculation": "Christoffel's equation for sound", "values": {"Debye temperature": 1134}, "minus_measured": {"Debye temperature": 24}}, {"method": "r²SCAN+D3, from the elastic constants", "program": "our DFT code", "structure_from": "r²SCAN+D3", "calculation": "Christoffel's equation for sound", "values": {"Debye temperature": 1186}, "minus_measured": {"Debye temperature": 76}, "vCPU_hours": 0.01, "longest_run": "Our DFT code, r²SCAN+D3 relaxation in a fixed cell for the elastic constants (2 atoms, 10×10×10 k-mesh, 3 steps): 5 s on 4 vCPUs (Intel Xeon)"}, {"method": "r²SCAN+D4, from the elastic constants", "program": "our DFT code", "structure_from": "r²SCAN+D4", "calculation": "Christoffel's equation for sound", "values": {"Debye temperature": 1184}, "minus_measured": {"Debye temperature": 74}, "vCPU_hours": 0.014, "longest_run": "Our DFT code, r²SCAN+D4 relaxation in a fixed cell for the elastic constants (2 atoms, 10×10×10 k-mesh, 3 steps): 6 s on 4 vCPUs (Intel Xeon)"}, {"method": "r²SCAN+rVV10, from the elastic constants", "program": "our DFT code", "structure_from": "r²SCAN+rVV10", "calculation": "Christoffel's equation for sound", "values": {"Debye temperature": 1181}, "minus_measured": {"Debye temperature": 71}, "vCPU_hours": 0.017, "longest_run": "Our DFT code, r²SCAN+rVV10 relaxation in a fixed cell for the elastic constants (2 atoms, 10×10×10 k-mesh, 3 steps): 8 s on 4 vCPUs (Intel Xeon)"}, {"method": "r²SCAN, from the elastic constants", "program": "our DFT code", "structure_from": "r²SCAN", "calculation": "Christoffel's equation for sound", "values": {"Debye temperature": 1182}, "minus_measured": {"Debye temperature": 72}, "vCPU_hours": 0.012, "longest_run": "Our DFT code, r²SCAN relaxation in a fixed cell for the elastic constants (2 atoms, 10×10×10 k-mesh, 3 steps): 6 s on 4 vCPUs (Intel Xeon)"}, {"method": "r²SCAN, from the elastic constants", "program": "VASP 6.6.1", "structure_from": "r²SCAN", "calculation": "Christoffel's equation for sound", "values": {"Debye temperature": 1185}, "minus_measured": {"Debye temperature": 75}}, {"method": "SCAN, from the elastic constants", "program": "VASP 6.6.1", "structure_from": "SCAN", "calculation": "Christoffel's equation for sound", "values": {"Debye temperature": 1184}, "minus_measured": {"Debye temperature": 74}}], "hybrid functionals": [{"method": "B3LYP, from the polycrystal's moduli", "program": "our DFT code", "structure_from": "B3LYP", "calculation": "small strains in a hybrid", "notes": ["Our DFT code strained the relaxed crystal in B3LYP. Its stresses are corrected for a coarse k-mesh by runs of r²SCAN."], "values": {"Debye temperature": 1197}, "minus_measured": {"Debye temperature": 87}, "vCPU_hours": 0.064, "longest_run": "Our DFT code, r²SCAN relaxation in a fixed cell for the elastic constants (2 atoms, 10×10×10 k-mesh, 3 steps): 6 s on 4 vCPUs (AMD EPYC)"}, {"method": "HSE06+D3, from the polycrystal's moduli", "program": "our DFT code", "structure_from": "HSE06+D3", "calculation": "small strains in HSE06", "notes": ["Our DFT code strained the relaxed crystal in HSE06+D3. Its stresses are corrected for a coarse k-mesh by runs of r²SCAN+rVV10."], "values": {"Debye temperature": 1199}, "minus_measured": {"Debye temperature": 89}, "vCPU_hours": 0.057, "longest_run": "Our DFT code, r²SCAN+rVV10 relaxation in a fixed cell for the elastic constants (2 atoms, 10×10×10 k-mesh, 3 steps): 9 s on 4 vCPUs (Intel Xeon)"}, {"method": "HSE06, from the polycrystal's moduli", "program": "our DFT code", "structure_from": "HSE06", "calculation": "small strains in HSE06", "notes": ["Our DFT code strained the relaxed crystal in HSE06. Its stresses are corrected for a coarse k-mesh by runs of r²SCAN."], "values": {"Debye temperature": 1189}, "minus_measured": {"Debye temperature": 79}, "vCPU_hours": 0.2, "longest_run": "Our DFT code, r²SCAN relaxation in a fixed cell for the elastic constants (2 atoms, 10×10×10 k-mesh, 3 steps): 24 s on 4 vCPUs (Intel Xeon)"}, {"method": "HSEsol, from the polycrystal's moduli", "program": "our DFT code", "structure_from": "HSEsol", "calculation": "small strains in a hybrid", "notes": ["Our DFT code strained the relaxed crystal in HSEsol. Its stresses are corrected for a coarse k-mesh by runs of r²SCAN."], "values": {"Debye temperature": 1190}, "minus_measured": {"Debye temperature": 80}, "vCPU_hours": 0.11, "longest_run": "Our DFT code, HSEsol relaxation in a fixed cell for the elastic constants (2 atoms, 6×6×6 k-mesh, 3 steps): 13 s on 16 vCPUs (Intel Xeon)"}, {"method": "PBE0, from the polycrystal's moduli", "program": "our DFT code", "structure_from": "PBE0", "calculation": "small strains in a hybrid", "notes": ["Our DFT code strained the relaxed crystal in PBE0. Its stresses are corrected for a coarse k-mesh by runs of r²SCAN."], "values": {"Debye temperature": 1191}, "minus_measured": {"Debye temperature": 81}, "vCPU_hours": 0.14, "longest_run": "Our DFT code, PBE0 relaxation in a fixed cell for the elastic constants (2 atoms, 6×6×6 k-mesh, 3 steps): 17 s on 16 vCPUs (AMD EPYC)"}, {"method": "r²SCAN0, from the polycrystal's moduli", "program": "our DFT code", "structure_from": "r²SCAN0", "calculation": "small strains in a hybrid", "notes": ["Our DFT code strained the relaxed crystal in r²SCAN0. Its stresses are corrected for a coarse k-mesh by runs of r²SCAN."], "values": {"Debye temperature": 1218}, "minus_measured": {"Debye temperature": 108}, "vCPU_hours": 0.17, "longest_run": "Our DFT code, r²SCAN0 relaxation in a fixed cell for the elastic constants (2 atoms, 6×6×6 k-mesh, 3 steps): 18 s on 16 vCPUs (AMD EPYC)"}, {"method": "r²SCANh, from the polycrystal's moduli", "program": "our DFT code", "structure_from": "r²SCANh", "calculation": "small strains in a hybrid", "notes": ["Our DFT code strained the relaxed crystal in r²SCANh. Its stresses are corrected for a coarse k-mesh by runs of r²SCAN."], "values": {"Debye temperature": 1203}, "minus_measured": {"Debye temperature": 93}, "vCPU_hours": 0.077, "longest_run": "Our DFT code, r²SCAN relaxation in a fixed cell for the elastic constants (2 atoms, 10×10×10 k-mesh, 3 steps): 7 s on 4 vCPUs (AMD EPYC)"}]}}